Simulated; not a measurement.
{"formula": "GaAs", "space_group": "F-43m", "property": "thermal conductivity of the lattice", "units": {"thermal conductivity of the lattice": "W/(m K)"}, "notes": ["Defects scatter too, so a real sample's value tends to lie below a perfect crystal's.", "The starting structure is a measured one from the Crystallography Open Database, with 2 atoms in the primitive cell.", "A method without structure_from relaxed the crystal itself. Its time sums all of its runs on this crystal, with any search of magnetic orders. A method with structure_from starts from that ground state, whose runs its time leaves out, and so does one with relaxed_again_from, which then relaxes the crystal by its own method. Runs on elements and free atoms, which many crystals share, are mostly left out too. Machines differ, so like runs' times can differ severalfold. K-points are counted before symmetry."], "measured": [{"quantity": "thermal conductivity of the lattice", "value": 45, "conditions": "at 300 K", "source": "quoted by Toher et al., arXiv:1407.7789, 2014"}], "calculated": {"other methods": [{"method": "Slack's formula on r²SCAN's elastic constants, at 300 K", "program": "dft", "structure_from": "r²SCAN", "calculation": "Christoffel's equation for sound", "notes": ["This is Slack's formula, with a Grüneisen parameter that is only guessed from Poisson's ratio. No scattering of phonons was calculated, and it is often over twofold off."], "values": {"thermal conductivity of the lattice": 29.5}, "minus_measured": {"thermal conductivity of the lattice": -15.5}, "vCPU_hours": 0.071, "longest_run": "r²SCAN relaxation in a fixed cell for the elastic constants (2 atoms, 10×10×10 k-mesh, 3 steps): 48 s on 4 vCPUs (Intel Xeon)"}]}}